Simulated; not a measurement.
{"formula": "AlAs", "space_group": "F-43m", "property": "cell", "units": {"volume": "Å³ per atom", "a": "Å"}, "notes": ["The measured volume is a single paper's, mostly at room temperature, and other papers' can differ from it by 1 or 2%.", "A calculated cell leaves out zero-point and thermal expansion, unless its method names them.", "The starting structure is a measured one from the Crystallography Open Database, with 2 atoms in the primitive cell.", "A method without structure_from relaxed the crystal itself. Its time sums all of its runs on this crystal, with any search of magnetic orders. A method with structure_from starts from that ground state, whose runs its time leaves out, and so does one with relaxed_again_from, which then relaxes the crystal by its own method. Runs on elements and free atoms, which many crystals share, are mostly left out too. Machines differ, so like runs' times can differ severalfold. K-points are counted before symmetry."], "measured": [{"quantity": "volume", "value": 22.68, "conditions": "at an unlisted temperature", "source": "Leszczynski et al., Crystal Research and Technology 27, 97, 1992; COD 1540257"}, {"quantity": "a", "value": 5.661, "conditions": "at an unlisted temperature", "source": "Leszczynski et al., Crystal Research and Technology 27, 97, 1992; COD 1540257"}], "calculated": {"learned potentials": [{"method": "MACE-MPA-0 (a learned potential that was trained on PBE), at its own relaxed structure and not DFT's", "program": "UPET 0.3.1; MACE 0.3.16; ASE 3.30", "calculation": "a look by learned potentials", "values": {"volume": 23.37}, "minus_measured": {"volume": 0.69}, "vCPU_hours": 0.15, "longest_run": "The learned potentials MACE-MPA-0, PET-MAD, PET-OMat and PET-OMATPES, relaxation in each (2 atoms): 41 s on 4 vCPUs (AMD EPYC)", "time_is_shared_with": ["PET-MAD", "PET-OMATPES", "PET-OMat"]}, {"method": "PET-MAD (a learned potential that was trained on r²SCAN), at its own relaxed structure and not DFT's", "program": "UPET 0.3.1; MACE 0.3.16; ASE 3.30", "calculation": "a look by learned potentials", "values": {"volume": 22.93}, "minus_measured": {"volume": 0.25}, "vCPU_hours": 0.15, "longest_run": "The learned potentials MACE-MPA-0, PET-MAD, PET-OMat and PET-OMATPES, relaxation in each (2 atoms): 41 s on 4 vCPUs (AMD EPYC)", "time_is_shared_with": ["PET-OMATPES", "PET-OMat", "MACE-MPA-0"]}, {"method": "PET-OMat (a learned potential that was trained on PBE), at its own relaxed structure and not DFT's", "program": "UPET 0.3.1; MACE 0.3.16; ASE 3.30", "calculation": "a look by learned potentials", "values": {"volume": 23.54}, "minus_measured": {"volume": 0.86}, "vCPU_hours": 0.15, "longest_run": "The learned potentials MACE-MPA-0, PET-MAD, PET-OMat and PET-OMATPES, relaxation in each (2 atoms): 41 s on 4 vCPUs (AMD EPYC)", "time_is_shared_with": ["PET-MAD", "PET-OMATPES", "MACE-MPA-0"]}, {"method": "PET-OMATPES (a learned potential that was trained on r²SCAN), at its own relaxed structure and not DFT's", "program": "UPET 0.3.1; MACE 0.3.16; ASE 3.30", "calculation": "a look by learned potentials", "values": {"volume": 22.86}, "minus_measured": {"volume": 0.18}, "vCPU_hours": 0.15, "longest_run": "The learned potentials MACE-MPA-0, PET-MAD, PET-OMat and PET-OMATPES, relaxation in each (2 atoms): 41 s on 4 vCPUs (AMD EPYC)", "time_is_shared_with": ["PET-MAD", "PET-OMat", "MACE-MPA-0"]}], "the local density approximation": [{"method": "LDA", "program": "our DFT code", "values": {"volume": 22.3, "a": 5.629}, "minus_measured": {"volume": -0.38, "a": -0.032}, "volume_above_measured_percent": -1.7, "vCPU_hours": 0.01, "longest_run": "Our DFT code, LDA relaxation (2 atoms, 6×6×6 k-mesh, 4 steps): 2 s on 4 vCPUs (Intel Xeon)"}], "GGAs": [{"method": "AM05", "program": "VASP 6.6.1", "values": {"volume": 22.93, "a": 5.682}, "minus_measured": {"volume": 0.25, "a": 0.021}, "volume_above_measured_percent": 1.1}, {"method": "BLYP", "program": "our DFT code", "values": {"volume": 24.33, "a": 5.796}, "minus_measured": {"volume": 1.65, "a": 0.135}, "volume_above_measured_percent": 7.3, "vCPU_hours": 0.0078, "longest_run": "Our DFT code, BLYP relaxation (2 atoms, 6×6×6 k-mesh, 5 steps): 2 s on 4 vCPUs (Intel Xeon)"}, {"method": "PBE", "program": "VASP 6.6.1", "values": {"volume": 23.47, "a": 5.726}, "minus_measured": {"volume": 0.79, "a": 0.065}, "volume_above_measured_percent": 3.5}, {"method": "PBE", "program": "our DFT code", "values": {"volume": 23.5, "a": 5.728}, "minus_measured": {"volume": 0.82, "a": 0.067}, "volume_above_measured_percent": 3.6, "vCPU_hours": 0.021, "longest_run": "Our DFT code, PBE single point (2 atoms, 9×9×9 k-mesh): 4 s on 4 vCPUs (Intel Xeon)"}, {"method": "PBEsol", "program": "our DFT code", "values": {"volume": 22.85, "a": 5.676}, "minus_measured": {"volume": 0.17, "a": 0.015}, "volume_above_measured_percent": 0.8, "vCPU_hours": 0.0078, "longest_run": "Our DFT code, PBEsol single point (2 atoms, 6×6×6 k-mesh, spin-polarised): 1 s on 4 vCPUs (Intel Xeon)"}, {"method": "PBEsol", "program": "VASP 6.6.1", "values": {"volume": 22.87, "a": 5.677}, "minus_measured": {"volume": 0.19, "a": 0.016}, "volume_above_measured_percent": 0.8}, {"method": "revPBE", "program": "our DFT code", "values": {"volume": 23.89, "a": 5.76}, "minus_measured": {"volume": 1.21, "a": 0.099}, "volume_above_measured_percent": 5.3, "vCPU_hours": 0.0089, "longest_run": "Our DFT code, revPBE relaxation (2 atoms, 6×6×6 k-mesh, 4 steps): 2 s on 4 vCPUs (Intel Xeon)"}, {"method": "RPBE", "program": "our DFT code", "values": {"volume": 24.04, "a": 5.772}, "minus_measured": {"volume": 1.36, "a": 0.111}, "volume_above_measured_percent": 6.0, "vCPU_hours": 0.0089, "longest_run": "Our DFT code, RPBE relaxation (2 atoms, 6×6×6 k-mesh, 5 steps): 2 s on 4 vCPUs (Intel Xeon)"}, {"method": "PBEsol, at 300 K with vibrations, on the crystal relaxed again in that", "program": "Our DFT code; the learned potential PET-OMAD; the learned potential PET-MAD; the learned potential PET-OMat", "relaxed_again_from": "r²SCAN", "calculation": "quasi-harmonic phonons", "notes": ["Learned potentials only chose its wavevectors and screened its stability."], "values": {"volume": 22.98}, "details": {"volume": "and 22.85 without them"}, "minus_measured": {"volume": 0.3}, "vCPU_hours": 0.77, "longest_run": "Our DFT code, PBEsol single point (12 atoms, 100 k-points): 26 s on 4 vCPUs (Intel Xeon)"}], "GGAs with dispersion forces": [{"method": "BEEF-vdW", "program": "VASP 6.6.1", "values": {"volume": 23.65, "a": 5.741}, "minus_measured": {"volume": 0.97, "a": 0.08}, "volume_above_measured_percent": 4.3}, {"method": "optB86b-vdW", "program": "VASP 6.6.1", "values": {"volume": 23.11, "a": 5.697}, "minus_measured": {"volume": 0.43, "a": 0.036}, "volume_above_measured_percent": 1.9}, {"method": "optB88-vdW", "program": "VASP 6.6.1", "values": {"volume": 23.3, "a": 5.712}, "minus_measured": {"volume": 0.62, "a": 0.051}, "volume_above_measured_percent": 2.7}, {"method": "PBE+D3", "program": "our DFT code", "values": {"volume": 22.73, "a": 5.665}, "minus_measured": {"volume": 0.05, "a": 0.004}, "volume_above_measured_percent": 0.2, "vCPU_hours": 0.024, "longest_run": "Our DFT code, PBE+D3 single point (2 atoms, 6×6×6 k-mesh, spin-polarised): 6 s on 4 vCPUs (Intel Xeon)"}, {"method": "rev-vdW-DF2", "program": "VASP 6.6.1", "values": {"volume": 23.18, "a": 5.703}, "minus_measured": {"volume": 0.5, "a": 0.042}, "volume_above_measured_percent": 2.2}, {"method": "revPBE+D3", "program": "our DFT code", "values": {"volume": 22.37, "a": 5.635}, "minus_measured": {"volume": -0.31, "a": -0.026}, "volume_above_measured_percent": -1.4, "vCPU_hours": 0.012, "longest_run": "Our DFT code, revPBE+D3 relaxation (2 atoms, 6×6×6 k-mesh, 4 steps): 2 s on 4 vCPUs (Intel Xeon)"}, {"method": "rVV10", "program": "VASP 6.6.1", "values": {"volume": 23.81, "a": 5.754}, "minus_measured": {"volume": 1.13, "a": 0.093}, "volume_above_measured_percent": 5.0}, {"method": "vdW-DF-cx", "program": "VASP 6.6.1", "values": {"volume": 22.95, "a": 5.684}, "minus_measured": {"volume": 0.27, "a": 0.023}, "volume_above_measured_percent": 1.2}, {"method": "vdW-DF2", "program": "VASP 6.6.1", "values": {"volume": 24.75, "a": 5.828}, "minus_measured": {"volume": 2.07, "a": 0.167}, "volume_above_measured_percent": 9.1}, {"method": "vdW-DF3-opt2", "program": "VASP 6.6.1", "values": {"volume": 23.1, "a": 5.696}, "minus_measured": {"volume": 0.42, "a": 0.035}, "volume_above_measured_percent": 1.8}], "meta-GGAs": [{"method": "LAK", "program": "VASP 6.6.1", "values": {"volume": 23.54, "a": 5.732}, "minus_measured": {"volume": 0.86, "a": 0.071}, "volume_above_measured_percent": 3.8}, {"method": "MS2", "program": "VASP 6.6.1", "values": {"volume": 22.72, "a": 5.664}, "minus_measured": {"volume": 0.04, "a": 0.003}, "volume_above_measured_percent": 0.2}, {"method": "OFR2", "program": "VASP 6.6.1", "values": {"volume": 22.71, "a": 5.664}, "minus_measured": {"volume": 0.03, "a": 0.003}, "volume_above_measured_percent": 0.1}, {"method": "revTPSS", "program": "VASP 6.6.1", "values": {"volume": 22.83, "a": 5.673}, "minus_measured": {"volume": 0.15, "a": 0.012}, "volume_above_measured_percent": 0.7}, {"method": "r²SCAN", "program": "our DFT code", "values": {"volume": 22.89, "a": 5.678}, "minus_measured": {"volume": 0.21, "a": 0.017}, "volume_above_measured_percent": 0.9, "vCPU_hours": 0.012, "longest_run": "Our DFT code, r²SCAN single point (2 atoms, 6×6×6 k-mesh, spin-polarised): 3 s on 4 vCPUs (Intel Xeon 6975P-C)"}, {"method": "r²SCAN", "program": "VASP 6.6.1", "values": {"volume": 22.86, "a": 5.676}, "minus_measured": {"volume": 0.18, "a": 0.015}, "volume_above_measured_percent": 0.8}, {"method": "r²SCAN", "program": "ABINIT 10.8.3", "values": {"volume": 22.86, "a": 5.676}, "minus_measured": {"volume": 0.18, "a": 0.015}, "volume_above_measured_percent": 0.8}, {"method": "r²SCAN+D3", "program": "our DFT code", "values": {"volume": 22.58, "a": 5.653}, "minus_measured": {"volume": -0.1, "a": -0.008}, "volume_above_measured_percent": -0.4, "vCPU_hours": 0.013, "longest_run": "Our DFT code, r²SCAN+D3 single point (2 atoms, 6×6×6 k-mesh, spin-polarised): 2 s on 4 vCPUs (Intel Xeon)"}, {"method": "r²SCAN+D4", "program": "our DFT code", "values": {"volume": 22.66, "a": 5.66}, "minus_measured": {"volume": -0.02, "a": -0.001}, "volume_above_measured_percent": -0.1, "vCPU_hours": 0.011, "longest_run": "Our DFT code, r²SCAN+D4 single point (2 atoms, 6×6×6 k-mesh, spin-polarised): 2 s on 4 vCPUs (Intel Xeon)"}, {"method": "r²SCAN+rVV10", "program": "our DFT code", "values": {"volume": 22.72, "a": 5.665}, "minus_measured": {"volume": 0.04, "a": 0.004}, "volume_above_measured_percent": 0.2, "vCPU_hours": 0.022, "longest_run": "Our DFT code, r²SCAN+rVV10 single point (2 atoms, 6×6×6 k-mesh, spin-polarised): 4 s on 4 vCPUs (Intel Xeon)"}, {"method": "r²SCAN-L", "program": "VASP 6.6.1", "values": {"volume": 22.91, "a": 5.68}, "minus_measured": {"volume": 0.23, "a": 0.019}, "volume_above_measured_percent": 1.0}, {"method": "SCAN", "program": "VASP 6.6.1", "values": {"volume": 22.79, "a": 5.67}, "minus_measured": {"volume": 0.11, "a": 0.009}, "volume_above_measured_percent": 0.5}, {"method": "r²SCAN, at 300 K with vibrations", "program": "Our DFT code; the learned potential PET-OMAD; the learned potential PET-MAD; the learned potential PET-OMat", "structure_from": "r²SCAN", "calculation": "quasi-harmonic phonons", "notes": ["Learned potentials only chose its wavevectors and screened its stability."], "values": {"volume": 23.03}, "details": {"volume": "and 22.89 without them"}, "minus_measured": {"volume": 0.35}, "vCPU_hours": 1.7, "longest_run": "Our DFT code, r²SCAN single point (12 atoms, 90 k-points): 48 s on 4 vCPUs (Intel Xeon)"}], "hybrid functionals": [{"method": "B3LYP", "program": "our DFT code", "values": {"volume": 23.59, "a": 5.736}, "minus_measured": {"volume": 0.91, "a": 0.075}, "volume_above_measured_percent": 4.0, "vCPU_hours": 0.16, "longest_run": "Our DFT code, B3LYP relaxation (2 atoms, 5×5×5 k-mesh, 4 steps): 29 s on 16 vCPUs (Intel Xeon)"}, {"method": "HSE06", "program": "our DFT code", "values": {"volume": 22.95, "a": 5.684}, "minus_measured": {"volume": 0.27, "a": 0.023}, "volume_above_measured_percent": 1.2, "vCPU_hours": 0.069, "longest_run": "Our DFT code, HSE06 relaxation (2 atoms, 5×5×5 k-mesh, 3 steps): 7 s on 16 vCPUs (Intel Xeon)"}, {"method": "HSE06", "program": "VASP 6.6.1", "values": {"volume": 23.0, "a": 5.688}, "minus_measured": {"volume": 0.32, "a": 0.027}, "volume_above_measured_percent": 1.4}, {"method": "HSE06+D3", "program": "our DFT code", "values": {"volume": 22.14, "a": 5.616}, "minus_measured": {"volume": -0.54, "a": -0.045}, "volume_above_measured_percent": -2.4, "vCPU_hours": 0.15, "longest_run": "Our DFT code, HSE06 single point with band energies (2 atoms, 6×6×6 k-mesh, bands at 1 k-point): 17 s on 16 vCPUs (Intel Xeon)"}, {"method": "HSEsol", "program": "our DFT code", "values": {"volume": 22.57, "a": 5.652}, "minus_measured": {"volume": -0.11, "a": -0.009}, "volume_above_measured_percent": -0.5, "vCPU_hours": 0.068, "longest_run": "Our DFT code, HSEsol relaxation (2 atoms, 5×5×5 k-mesh, 3 steps): 8 s on 16 vCPUs (Intel Xeon)"}, {"method": "PBE0", "program": "our DFT code", "values": {"volume": 22.92, "a": 5.681}, "minus_measured": {"volume": 0.24, "a": 0.02}, "volume_above_measured_percent": 1.1, "vCPU_hours": 0.11, "longest_run": "Our DFT code, PBE0 single point with band energies (2 atoms, 6×6×6 k-mesh, bands at 1 k-point): 16 s on 16 vCPUs (Intel Xeon)"}, {"method": "r²SCAN0", "program": "our DFT code", "values": {"volume": 22.63, "a": 5.657}, "minus_measured": {"volume": -0.05, "a": -0.004}, "volume_above_measured_percent": -0.2, "vCPU_hours": 0.063, "longest_run": "Our DFT code, r²SCAN0 relaxation (2 atoms, 5×5×5 k-mesh, 3 steps): 6 s on 16 vCPUs (Intel Xeon)"}, {"method": "r²SCANh", "program": "our DFT code", "values": {"volume": 22.79, "a": 5.67}, "minus_measured": {"volume": 0.11, "a": 0.009}, "volume_above_measured_percent": 0.5, "vCPU_hours": 0.063, "longest_run": "Our DFT code, r²SCANh relaxation (2 atoms, 5×5×5 k-mesh, 3 steps): 7 s on 16 vCPUs (Intel Xeon)"}], "quantum Monte Carlo and coupled clusters": [{"method": "AFQMC", "program": "Our DFT code; VASP 6.6.1", "structure_from": "r²SCAN", "calculation": "AFQMC on the volume", "qualified_as": {"volume": "in a supercell of 8 atoms, carried to the infinite crystal by the RPA"}, "uncertainty_of_the_calculation": {"volume": 0.24}, "notes": ["Our DFT code calculated the energy by auxiliary-field quantum Monte Carlo (AFQMC) at 20.71, 22.89 and 25.29 Å³ per atom, in a supercell of 8 atoms at one k-point, with a basis made from PBEsol's orbitals. VASP carried it to the infinite crystal by the random-phase approximation (RPA) on Hartree–Fock orbitals.", "Correlation in the outer cores of Al and As is left out here, and in tests with the RPA that omission enlarged three compounds' volumes by 0.7 to 2.5%."], "values": {"volume": 22.9}, "minus_measured": {"volume": 0.22}}]}}